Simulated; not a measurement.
{"formula": "BaZrS3", "space_group": "Pnma", "property": "permittivity and refractive index", "units": {}, "notes": ["A static permittivity can change greatly with temperature where a phonon is soft.", "The starting structure is a calculated one from the Materials Project, with 20 atoms in the primitive cell.", "A method without structure_from relaxed the crystal itself. Its time sums all of its runs on this crystal, with any search of magnetic orders. A method with structure_from starts from that ground state, whose runs its time leaves out, and so does one with relaxed_again_from, which then relaxes the crystal by its own method. Runs on elements and free atoms, which many crystals share, are mostly left out too. Machines differ, so like runs' times can differ severalfold. K-points are counted before symmetry."], "caution": "Some of these results are doubtful; see the notes after them.", "measured": [{"quantity": "static permittivity", "value": 80, "conditions": "give or take 14, a mean over seven samples, from 2 to 300 K, by impedance spectroscopy, on single crystals", "source": "Filippone et al., arXiv:2006.10655, 2020"}], "calculated": {"the local density approximation": [{"method": "LDA", "program": "dft", "structure_from": "LDA", "calculation": "the dielectric response", "caution": "Some of these results are doubtful; see the notes after them.", "values": {"static permittivity": 64.1}, "details": {"static permittivity": "a mean over directions, with 56.3 along a, 70.6 along b and 65.4 along c of the calculated Pnma cell"}, "minus_measured": {"static permittivity": -15.9}, "vCPU_hours": 2.4, "longest_run": "LDA DFPT Γ-point phonons, permittivity and Born charges with their ground state (20 atoms, 72 k-points, 245-point k-mesh for the density and further k-points of its own for the field's response): 9.0 min on 16 vCPUs (Intel Xeon)", "notes_on_the_results": {"notes": ["In LDA, whose gaps are usually too narrow, the least direct gap is only 0.85 eV, so the index and the figures that follow from it may be too large."]}}], "GGAs": [{"method": "BLYP", "program": "dft", "structure_from": "BLYP", "calculation": "the dielectric response", "caution": "Some of these results are doubtful; see the notes after them.", "values": {"static permittivity": 274}, "details": {"static permittivity": "a mean over directions, with 207 along a, 229 along b and 388 along c of the calculated Pnma cell"}, "minus_measured": {"static permittivity": 194}, "vCPU_hours": 1.7, "longest_run": "BLYP DFPT Γ-point phonons, permittivity and Born charges with their ground state (20 atoms, 54 k-points, 245-point k-mesh for the density and further k-points of its own for the field's response): 4.6 min on 16 vCPUs (Intel Xeon)", "notes_on_the_results": {"notes": ["In BLYP, whose gaps are usually too narrow, the least direct gap is only 1.16 eV, so the index and the figures that follow from it may be too large."]}}, {"method": "PBE", "program": "dft", "structure_from": "PBE", "calculation": "the dielectric response", "caution": "Some of these results are doubtful; see the notes after them.", "values": {"static permittivity": 87.6}, "details": {"static permittivity": "a mean over directions, with 78.7 along a, 89.3 along b and 94.8 along c of the calculated Pnma cell"}, "minus_measured": {"static permittivity": 7.6}, "vCPU_hours": 6.3, "longest_run": "PBE DFPT Γ-point phonons with their ground state (20 atoms, 200 k-points): 15 min on 16 vCPUs (AMD EPYC)", "notes_on_the_results": {"notes": ["In PBE, whose gaps are usually too narrow, the least direct gap is only 1.06 eV, so the index and the figures that follow from it may be too large."]}}, {"method": "PBEsol", "program": "dft", "structure_from": "PBEsol", "calculation": "the dielectric response", "caution": "Some of these results are doubtful; see the notes after them.", "values": {"static permittivity": 67.5}, "details": {"static permittivity": "a mean over directions, with 60.1 along a, 72.3 along b and 70.1 along c of the calculated Pnma cell"}, "minus_measured": {"static permittivity": -12.5}, "vCPU_hours": 0.77, "longest_run": "PBEsol DFPT Γ-point phonons, permittivity and Born charges with their ground state (20 atoms, 72 k-points, 245-point k-mesh for the density and further k-points of its own for the field's response): 2.9 min on 16 vCPUs (AMD EPYC)", "notes_on_the_results": {"notes": ["In PBEsol, whose gaps are usually too narrow, the least direct gap is only 0.92 eV, so the index and the figures that follow from it may be too large."]}}, {"method": "revPBE", "program": "dft", "structure_from": "revPBE", "calculation": "the dielectric response", "caution": "Some of these results are doubtful; see the notes after them.", "values": {"static permittivity": 120}, "details": {"static permittivity": "a mean over directions, with 105 along a, 117 along b and 138 along c of the calculated Pnma cell"}, "minus_measured": {"static permittivity": 40}, "vCPU_hours": 3.0, "longest_run": "revPBE DFPT Γ-point phonons, permittivity and Born charges with their ground state (20 atoms, 54 k-points, 245-point k-mesh for the density and further k-points of its own for the field's response): 8.7 min on 16 vCPUs (Intel Xeon)", "notes_on_the_results": {"notes": ["In revPBE, whose gaps are usually too narrow, the least direct gap is only 1.12 eV, so the index and the figures that follow from it may be too large."]}}, {"method": "RPBE", "program": "dft", "structure_from": "RPBE", "calculation": "the dielectric response", "caution": "Some of these results are doubtful; see the notes after them.", "values": {"static permittivity": 144}, "details": {"static permittivity": "a mean over directions, with 123 along a, 138 along b and 171 along c of the calculated Pnma cell"}, "minus_measured": {"static permittivity": 64}, "vCPU_hours": 2.8, "longest_run": "RPBE DFPT Γ-point phonons, permittivity and Born charges with their ground state (20 atoms, 54 k-points, 245-point k-mesh for the density and further k-points of its own for the field's response): 7.5 min on 16 vCPUs (AMD EPYC)", "notes_on_the_results": {"notes": ["In RPBE, whose gaps are usually too narrow, the least direct gap is only 1.14 eV, so the index and the figures that follow from it may be too large."]}}], "GGAs with dispersion forces": [{"method": "PBE+D3", "program": "dft", "structure_from": "PBE+D3", "calculation": "the dielectric response", "caution": "Some of these results are doubtful; see the notes after them.", "values": {"static permittivity": 68.1}, "details": {"static permittivity": "a mean over directions, with 61.4 along a, 73.2 along b and 69.9 along c of the calculated Pnma cell"}, "minus_measured": {"static permittivity": -11.9}, "vCPU_hours": 1.8, "longest_run": "PBE+D3 DFPT Γ-point phonons, permittivity and Born charges with their ground state (20 atoms, 72 k-points, 800-point k-mesh for the field's response in a reduced basis): 6.7 min on 16 vCPUs (AMD EPYC)", "notes_on_the_results": {"notes": ["In PBE+D3, whose gaps are usually too narrow, the least direct gap is only 1.02 eV, so the index and the figures that follow from it may be too large."]}}, {"method": "revPBE+D3", "program": "dft", "structure_from": "revPBE+D3", "calculation": "the dielectric response", "caution": "Some of these results are doubtful; see the notes after them.", "values": {"static permittivity": 65.9}, "details": {"static permittivity": "a mean over directions, with 58.5 along a, 73.4 along b and 65.6 along c of the calculated Pnma cell"}, "minus_measured": {"static permittivity": -14.1}, "vCPU_hours": 2.1, "longest_run": "revPBE+D3 DFPT Γ-point phonons, permittivity and Born charges with their ground state (20 atoms, 72 k-points, 245-point k-mesh for the density and further k-points of its own for the field's response): 7.9 min on 16 vCPUs (Intel Xeon)", "notes_on_the_results": {"notes": ["In revPBE+D3, whose gaps are usually too narrow, the least direct gap is only 1.04 eV, so the index and the figures that follow from it may be too large."]}}], "meta-GGAs": [{"method": "r²SCAN", "program": "dft", "structure_from": "r²SCAN", "calculation": "the dielectric response", "caution": "Some of these results are doubtful; see the notes after them.", "values": {"static permittivity": 75.2}, "details": {"static permittivity": "a mean over directions, with 68.8 along a, 77.7 along b and 79 along c of the calculated Pnma cell"}, "minus_measured": {"static permittivity": -4.8}, "vCPU_hours": 0.65, "longest_run": "r²SCAN DFPT Γ-point phonons, permittivity and Born charges with their ground state (20 atoms, 54 k-points, 245-point k-mesh for the density and further k-points of its own for the field's response): 2.4 min on 16 vCPUs (AMD EPYC)", "notes_on_the_results": {"notes": ["In r²SCAN, whose gaps are usually too narrow, the least direct gap is only 1.36 eV, so the index and the figures that follow from it may be too large."]}}, {"method": "r²SCAN+D3", "program": "dft", "structure_from": "r²SCAN+D3", "calculation": "the dielectric response", "caution": "Some of these results are doubtful; see the notes after them.", "values": {"static permittivity": 61.8}, "details": {"static permittivity": "a mean over directions, with 57.6 along a, 64.2 along b and 63.6 along c of the calculated Pnma cell"}, "minus_measured": {"static permittivity": -18.2}, "vCPU_hours": 0.85, "longest_run": "r²SCAN+D3 DFPT Γ-point phonons, permittivity and Born charges with their ground state (20 atoms, 72 k-points, further k-points of its own for the field's response): 3.2 min on 16 vCPUs (AMD EPYC)", "notes_on_the_results": {"notes": ["In r²SCAN+D3, whose gaps are usually too narrow, the least direct gap is only 1.34 eV, so the index and the figures that follow from it may be too large."]}}, {"method": "r²SCAN+D4", "program": "dft", "structure_from": "r²SCAN+D4", "calculation": "the dielectric response", "caution": "Some of these results are doubtful; see the notes after them.", "values": {"static permittivity": 66.4}, "details": {"static permittivity": "a mean over directions, with 62.1 along a, 67.2 along b and 70 along c of the calculated Pnma cell"}, "minus_measured": {"static permittivity": -13.6}, "vCPU_hours": 2.5, "longest_run": "r²SCAN+D4 finite-difference Γ-point phonons with their ground state (20 atoms, 75 k-points): 6.2 min on 16 vCPUs (Intel Xeon)", "notes_on_the_results": {"notes": ["In r²SCAN, whose gaps are usually too narrow, the least direct gap is only 1.35 eV, so the index and the figures that follow from it may be too large."]}}, {"method": "r²SCAN+rVV10", "program": "dft", "structure_from": "r²SCAN+rVV10", "calculation": "the dielectric response", "caution": "Some of these results are doubtful; see the notes after them.", "values": {"static permittivity": 61.5}, "details": {"static permittivity": "a mean over directions, with 57.3 along a, 64.1 along b and 63.2 along c of the calculated Pnma cell"}, "minus_measured": {"static permittivity": -18.5}, "vCPU_hours": 1.3, "longest_run": "r²SCAN+rVV10 finite-difference Γ-point phonons with their ground state (20 atoms, 72 k-points): 3.2 min on 16 vCPUs (AMD EPYC)", "notes_on_the_results": {"notes": ["In r²SCAN, whose gaps are usually too narrow, the least direct gap is only 1.33 eV, so the index and the figures that follow from it may be too large."]}}]}, "without_a_value": [{"methods": ["the dielectric response, on HSE06"], "why": "It ran, and gave no value of this that we count. Its report says: The static permittivity is too unsure to count as a result. It rests on a soft polar vibration, at about 53 cm⁻¹, which may need a finer k-mesh than this calculation has."}, {"methods": ["the dielectric response, on HSE06+D3"], "why": "It ran, and gave no value of this that we count. Its report says: The static permittivity is too unsure to count as a result. It rests on a soft polar vibration, at about 56 cm⁻¹, which may need a finer k-mesh than this calculation has."}, {"methods": ["the dielectric response, on HSEsol"], "why": "It ran, and gave no value of this that we count. Its report says: The static permittivity is too unsure to count as a result. It rests on a soft polar vibration, at about 55 cm⁻¹, which may need a finer k-mesh than this calculation has."}, {"methods": ["the dielectric response, on PBE0", "the dielectric response, on r²SCANh"], "why": "It ran, and gave no value of this that we count. Its report says: The static permittivity is too unsure to count as a result. It rests on a soft polar vibration, at about 52 cm⁻¹, which may need a finer k-mesh than this calculation has."}, {"methods": ["the dielectric response, on B3LYP"], "why": "It ran, and gave no value of this that we count. Its report says: The static permittivity is too unsure to count as a result. It rests on a soft polar vibration, at about 43 cm⁻¹, which may need a finer k-mesh than this calculation has."}, {"methods": ["the dielectric response, on r²SCAN0"], "why": "It ran, and gave no value of this that we count. Its report says: The static permittivity is too unsure to count as a result. It rests on a soft polar vibration, at about 116 cm⁻¹, which may need a finer k-mesh than this calculation has."}], "notes_on_the_results": {"notes_on_several_methods": [{"methods": ["LDA", "PBEsol", "revPBE+D3", "r²SCAN", "r²SCAN+D3"], "note": "The k-mesh may be coarse for the vibrations. It wasn't refined further, since a small error in their forces would change the static permittivity by under 4%."}]}}